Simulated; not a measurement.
{"formula": "SmFeO3", "space_group": "Pnma", "property": "cell", "units": {"volume": "Å³ per atom", "a": "Å", "b": "Å", "c": "Å"}, "notes": ["The measured volume is a single paper's, mostly at room temperature, and other papers' can differ from it by 1 or 2%.", "A calculated cell leaves out zero-point and thermal expansion, unless its method names them.", "The starting structure is a measured one from the Crystallography Open Database, with 20 atoms in the primitive cell.", "Our PAW files hold the 4f electrons of Sm in the core, as those of a trivalent ion, so its 4f moments and levels are left out unless a method treats that shell by name.", "The ground states with a U are in r²SCAN+U (U = 2.5 eV on Fe) and PBE+U (U = 3.5 eV on Fe).", "Each ground state has the lowest of a few collinear magnetic orders, which needn't be the real crystal's.", "A method without structure_from relaxed the crystal itself. Its time sums all of its runs on this crystal, with any search of magnetic orders. A method with structure_from starts from that ground state, whose runs its time leaves out, and so does one with relaxed_again_from, which then relaxes the crystal by its own method. Runs on elements and free atoms, which many crystals share, are mostly left out too. Machines differ, so like runs' times can differ severalfold. K-points are counted before symmetry."], "measured": [{"quantity": "volume", "value": 11.63, "conditions": "at an unlisted temperature", "source": "Sangaletti et al., Journal of the European Ceramic Society 21, 719, 2001; COD 1526441"}, {"quantity": "a", "value": 5.592, "conditions": "at an unlisted temperature", "source": "Sangaletti et al., Journal of the European Ceramic Society 21, 719, 2001; COD 1526441"}, {"quantity": "b", "value": 7.706, "conditions": "at an unlisted temperature", "source": "Sangaletti et al., Journal of the European Ceramic Society 21, 719, 2001; COD 1526441"}, {"quantity": "c", "value": 5.398, "conditions": "at an unlisted temperature", "source": "Sangaletti et al., Journal of the European Ceramic Society 21, 719, 2001; COD 1526441"}], "calculated": {"the local density approximation": [{"method": "LDA", "program": "our DFT code", "notes": ["The ground state's runs didn't search the filling of the open d or f shell, so a state of lower energy, perhaps with a gap, may have been missed."], "values": {"volume": 10.38, "a": 5.38, "b": 7.414, "c": 5.202}, "minus_measured": {"volume": -1.25, "a": -0.212, "b": -0.292, "c": -0.196}, "volume_above_measured_percent": -10.8, "magnetic_order": "ferromagnetic", "vCPU_hours": 21, "longest_run": "Our DFT code, LDA relaxation (40 atoms, 96 k-points, spin-polarised, 12 steps): 17 min on 16 vCPUs (Intel Xeon)"}], "GGAs": [{"method": "AM05", "program": "VASP 6.6.1", "values": {"volume": 11.41, "a": 5.639, "b": 7.614, "c": 5.315}, "minus_measured": {"volume": -0.22, "a": 0.047, "b": -0.092, "c": -0.083}, "volume_above_measured_percent": -1.9, "magnetic_order": "antiferromagnetic"}, {"method": "BLYP", "program": "our DFT code", "values": {"volume": 12.28, "a": 5.773, "b": 7.806, "c": 5.452}, "minus_measured": {"volume": 0.65, "a": 0.181, "b": 0.1, "c": 0.054}, "volume_above_measured_percent": 5.6, "magnetic_order": "antiferromagnetic", "vCPU_hours": 7.0, "longest_run": "Our DFT code, BLYP relaxation (20 atoms, 180 k-points, spin-polarised, 16 steps): 4.6 min on 16 vCPUs (Intel Xeon)"}, {"method": "PBE", "program": "VASP 6.6.1", "values": {"volume": 11.86, "a": 5.697, "b": 7.727, "c": 5.388}, "minus_measured": {"volume": 0.23, "a": 0.105, "b": 0.021, "c": -0.01}, "volume_above_measured_percent": 2.0, "magnetic_order": "antiferromagnetic"}, {"method": "PBE", "program": "our DFT code", "values": {"volume": 11.86, "a": 5.699, "b": 7.724, "c": 5.389}, "minus_measured": {"volume": 0.23, "a": 0.107, "b": 0.018, "c": -0.009}, "volume_above_measured_percent": 2.0, "magnetic_order": "antiferromagnetic", "vCPU_hours": 7.1, "longest_run": "Our DFT code, PBE relaxation (20 atoms, 420 k-points, spin-polarised, 6 steps): 4.3 min on 16 vCPUs (Intel Xeon)"}, {"method": "PBEsol", "program": "our DFT code", "values": {"volume": 11.38, "a": 5.631, "b": 7.608, "c": 5.312}, "minus_measured": {"volume": -0.25, "a": 0.039, "b": -0.098, "c": -0.086}, "volume_above_measured_percent": -2.2, "magnetic_order": "antiferromagnetic", "vCPU_hours": 13, "longest_run": "Our DFT code, PBEsol relaxation (40 atoms, 96 k-points, spin-polarised, 18 steps): 7.5 min on 16 vCPUs (AMD EPYC)"}, {"method": "PBEsol", "program": "VASP 6.6.1", "values": {"volume": 11.39, "a": 5.635, "b": 7.607, "c": 5.314}, "minus_measured": {"volume": -0.24, "a": 0.043, "b": -0.099, "c": -0.084}, "volume_above_measured_percent": -2.1, "magnetic_order": "antiferromagnetic"}, {"method": "revPBE", "program": "our DFT code", "values": {"volume": 12.12, "a": 5.732, "b": 7.789, "c": 5.428}, "minus_measured": {"volume": 0.49, "a": 0.14, "b": 0.083, "c": 0.03}, "volume_above_measured_percent": 4.2, "magnetic_order": "antiferromagnetic", "vCPU_hours": 4.4, "longest_run": "Our DFT code, revPBE relaxation (20 atoms, 180 k-points, spin-polarised, 11 steps): 3.2 min on 16 vCPUs (AMD EPYC)"}, {"method": "RPBE", "program": "our DFT code", "values": {"volume": 12.22, "a": 5.745, "b": 7.816, "c": 5.441}, "minus_measured": {"volume": 0.59, "a": 0.153, "b": 0.11, "c": 0.043}, "volume_above_measured_percent": 5.0, "magnetic_order": "antiferromagnetic", "vCPU_hours": 4.1, "longest_run": "Our DFT code, RPBE relaxation (20 atoms, 180 k-points, spin-polarised, 12 steps): 3.8 min on 16 vCPUs (Intel Xeon)"}], "GGAs with dispersion forces": [{"method": "BEEF-vdW", "program": "VASP 6.6.1", "values": {"volume": 12.04, "a": 5.717, "b": 7.768, "c": 5.423}, "minus_measured": {"volume": 0.41, "a": 0.125, "b": 0.062, "c": 0.025}, "volume_above_measured_percent": 3.5, "magnetic_order": "antiferromagnetic"}, {"method": "optB86b-vdW", "program": "VASP 6.6.1", "values": {"volume": 11.6, "a": 5.662, "b": 7.657, "c": 5.351}, "minus_measured": {"volume": -0.03, "a": 0.07, "b": -0.049, "c": -0.047}, "volume_above_measured_percent": -0.3, "magnetic_order": "antiferromagnetic"}, {"method": "optB88-vdW", "program": "VASP 6.6.1", "values": {"volume": 11.74, "a": 5.682, "b": 7.691, "c": 5.374}, "minus_measured": {"volume": 0.11, "a": 0.09, "b": -0.015, "c": -0.024}, "volume_above_measured_percent": 1.0, "magnetic_order": "antiferromagnetic"}, {"method": "PBE+D3", "program": "our DFT code", "values": {"volume": 11.65, "a": 5.665, "b": 7.676, "c": 5.357}, "minus_measured": {"volume": 0.02, "a": 0.073, "b": -0.03, "c": -0.041}, "volume_above_measured_percent": 0.1, "magnetic_order": "antiferromagnetic", "vCPU_hours": 5.5, "longest_run": "Our DFT code, PBE+D3 relaxation (20 atoms, 180 k-points, spin-polarised, 15 steps): 6.9 min on 16 vCPUs (Intel Xeon)"}, {"method": "rev-vdW-DF2", "program": "VASP 6.6.1", "values": {"volume": 11.62, "a": 5.666, "b": 7.662, "c": 5.354}, "minus_measured": {"volume": -0.01, "a": 0.074, "b": -0.044, "c": -0.044}, "volume_above_measured_percent": -0.1, "magnetic_order": "antiferromagnetic"}, {"method": "revPBE+D3", "program": "our DFT code", "values": {"volume": 11.7, "a": 5.667, "b": 7.695, "c": 5.366}, "minus_measured": {"volume": 0.07, "a": 0.075, "b": -0.011, "c": -0.032}, "volume_above_measured_percent": 0.6, "magnetic_order": "antiferromagnetic", "vCPU_hours": 7.0, "longest_run": "Our DFT code, revPBE+D3 relaxation (20 atoms, 180 k-points, spin-polarised, 13 steps): 2.6 min on 16 vCPUs (AMD EPYC)"}, {"method": "rVV10", "program": "VASP 6.6.1", "values": {"volume": 12.01, "a": 5.732, "b": 7.739, "c": 5.416}, "minus_measured": {"volume": 0.38, "a": 0.14, "b": 0.033, "c": 0.018}, "volume_above_measured_percent": 3.3, "magnetic_order": "antiferromagnetic"}, {"method": "vdW-DF-cx", "program": "VASP 6.6.1", "values": {"volume": 11.48, "a": 5.64, "b": 7.634, "c": 5.331}, "minus_measured": {"volume": -0.15, "a": 0.048, "b": -0.072, "c": -0.067}, "volume_above_measured_percent": -1.3, "magnetic_order": "antiferromagnetic"}, {"method": "vdW-DF2", "program": "VASP 6.6.1", "values": {"volume": 12.54, "a": 5.813, "b": 7.854, "c": 5.494}, "minus_measured": {"volume": 0.91, "a": 0.221, "b": 0.148, "c": 0.096}, "volume_above_measured_percent": 7.8, "magnetic_order": "antiferromagnetic"}, {"method": "vdW-DF3-opt2", "program": "VASP 6.6.1", "values": {"volume": 11.57, "a": 5.662, "b": 7.644, "c": 5.345}, "minus_measured": {"volume": -0.06, "a": 0.07, "b": -0.062, "c": -0.053}, "volume_above_measured_percent": -0.6, "magnetic_order": "antiferromagnetic"}], "meta-GGAs": [{"method": "LAK", "program": "VASP 6.6.1", "values": {"volume": 11.96, "a": 5.672, "b": 7.775, "c": 5.422}, "minus_measured": {"volume": 0.33, "a": 0.08, "b": 0.069, "c": 0.024}, "volume_above_measured_percent": 2.8, "magnetic_order": "antiferromagnetic"}, {"method": "revTPSS", "program": "VASP 6.6.1", "values": {"volume": 11.63, "a": 5.654, "b": 7.678, "c": 5.357}, "minus_measured": {"volume": 0.0, "a": 0.062, "b": -0.028, "c": -0.041}, "volume_above_measured_percent": 0.0, "magnetic_order": "antiferromagnetic"}, {"method": "r²SCAN", "program": "our DFT code", "values": {"volume": 11.61, "a": 5.624, "b": 7.69, "c": 5.369}, "minus_measured": {"volume": -0.02, "a": 0.032, "b": -0.016, "c": -0.029}, "volume_above_measured_percent": -0.2, "magnetic_order": "antiferromagnetic", "vCPU_hours": 1.8, "H100_GPU_hours": 0.0021, "longest_run": "Our DFT code, r²SCAN single point (40 atoms, 36 k-points, spin-polarised, light settings): 4.1 min on 4 vCPUs (AMD EPYC 7R43)"}, {"method": "r²SCAN", "program": "VASP 6.6.1", "values": {"volume": 11.62, "a": 5.621, "b": 7.695, "c": 5.375}, "minus_measured": {"volume": -0.01, "a": 0.029, "b": -0.011, "c": -0.023}, "volume_above_measured_percent": -0.1, "magnetic_order": "antiferromagnetic"}, {"method": "r²SCAN+D3", "program": "our DFT code", "values": {"volume": 11.52, "a": 5.609, "b": 7.671, "c": 5.356}, "minus_measured": {"volume": -0.11, "a": 0.017, "b": -0.035, "c": -0.042}, "volume_above_measured_percent": -1.0, "magnetic_order": "antiferromagnetic", "vCPU_hours": 2.3, "longest_run": "Our DFT code, r²SCAN+D3 single point (40 atoms, 45 k-points, spin-polarised, light settings): 38 s on 16 vCPUs (AMD EPYC)"}, {"method": "r²SCAN+D4", "program": "our DFT code", "values": {"volume": 11.54, "a": 5.611, "b": 7.675, "c": 5.359}, "minus_measured": {"volume": -0.09, "a": 0.019, "b": -0.031, "c": -0.039}, "volume_above_measured_percent": -0.8, "magnetic_order": "antiferromagnetic", "vCPU_hours": 1.8, "longest_run": "Our DFT code, r²SCAN+D4 single point with band energies (20 atoms, 180 k-points, bands at 102 k-points, spin-polarised): 30 s on 16 vCPUs (Intel Xeon)"}, {"method": "r²SCAN+rVV10", "program": "our DFT code", "values": {"volume": 11.51, "a": 5.606, "b": 7.668, "c": 5.354}, "minus_measured": {"volume": -0.12, "a": 0.014, "b": -0.038, "c": -0.044}, "volume_above_measured_percent": -1.1, "magnetic_order": "antiferromagnetic", "vCPU_hours": 2.8, "longest_run": "Our DFT code, r²SCAN+rVV10 single point (40 atoms, 48 k-points, spin-polarised, light settings): 77 s on 16 vCPUs (Intel Xeon)"}], "functionals with a Hubbard U": [{"method": "PBE+U", "program": "our DFT code", "values": {"volume": 12.01, "a": 5.691, "b": 7.785, "c": 5.422}, "minus_measured": {"volume": 0.38, "a": 0.099, "b": 0.079, "c": 0.024}, "volume_above_measured_percent": 3.2, "magnetic_order": "antiferromagnetic", "vCPU_hours": 4.8, "longest_run": "Our DFT code, PBE+U relaxation (20 atoms, 36 k-points, spin-polarised, 8 steps): 5.8 min on 16 vCPUs (Intel Xeon)"}, {"method": "r²SCAN+U", "program": "our DFT code", "values": {"volume": 11.69, "a": 5.626, "b": 7.716, "c": 5.384}, "minus_measured": {"volume": 0.06, "a": 0.034, "b": 0.01, "c": -0.014}, "volume_above_measured_percent": 0.5, "magnetic_order": "antiferromagnetic", "vCPU_hours": 1.7, "longest_run": "Our DFT code, r²SCAN+U single point (40 atoms, 18 k-points, spin-polarised, light settings): 65 s on 4 vCPUs (AMD EPYC)"}], "hybrid functionals": [{"method": "B3LYP", "program": "our DFT code", "values": {"volume": 11.96, "a": 5.681, "b": 7.763, "c": 5.422}, "minus_measured": {"volume": 0.33, "a": 0.089, "b": 0.057, "c": 0.024}, "volume_above_measured_percent": 2.8, "magnetic_order": "antiferromagnetic", "vCPU_hours": 12, "H100_GPU_hours": 0.0011, "longest_run": "Our DFT code, B3LYP relaxation (20 atoms, 24 k-points, spin-polarised, 6 steps): 12 min on 16 vCPUs (Intel Xeon)"}, {"method": "HSE06", "program": "our DFT code", "values": {"volume": 11.61, "a": 5.617, "b": 7.694, "c": 5.372}, "minus_measured": {"volume": -0.02, "a": 0.025, "b": -0.012, "c": -0.026}, "volume_above_measured_percent": -0.2, "magnetic_order": "antiferromagnetic", "vCPU_hours": 12, "H100_GPU_hours": 0.0011, "longest_run": "Our DFT code, HSE06 relaxation (20 atoms, 24 k-points, spin-polarised, 5 steps): 16 min on 16 vCPUs (Intel Xeon)"}, {"method": "HSE06+D3", "program": "our DFT code", "values": {"volume": 11.37, "a": 5.576, "b": 7.64, "c": 5.336}, "minus_measured": {"volume": -0.26, "a": -0.016, "b": -0.066, "c": -0.062}, "volume_above_measured_percent": -2.3, "magnetic_order": "antiferromagnetic", "vCPU_hours": 11, "longest_run": "Our DFT code, HSE06+D3 relaxation (20 atoms, 24 k-points, spin-polarised, 6 steps): 8.9 min on 16 vCPUs (AMD EPYC)"}, {"method": "HSEsol", "program": "our DFT code", "values": {"volume": 11.31, "a": 5.571, "b": 7.623, "c": 5.328}, "minus_measured": {"volume": -0.32, "a": -0.021, "b": -0.083, "c": -0.07}, "volume_above_measured_percent": -2.7, "magnetic_order": "antiferromagnetic", "vCPU_hours": 10, "H100_GPU_hours": 0.0011, "longest_run": "Our DFT code, HSEsol relaxation (20 atoms, 24 k-points, spin-polarised, 6 steps): 8.7 min on 16 vCPUs (AMD EPYC)"}, {"method": "PBE0", "program": "our DFT code", "values": {"volume": 11.61, "a": 5.617, "b": 7.693, "c": 5.373}, "minus_measured": {"volume": -0.02, "a": 0.025, "b": -0.013, "c": -0.025}, "volume_above_measured_percent": -0.2, "magnetic_order": "antiferromagnetic", "vCPU_hours": 10, "H100_GPU_hours": 0.0011, "longest_run": "Our DFT code, PBE0 relaxation (20 atoms, 24 k-points, spin-polarised, 5 steps): 9.2 min on 16 vCPUs (Intel Xeon)"}, {"method": "r²SCAN0", "program": "our DFT code", "values": {"volume": 11.48, "a": 5.583, "b": 7.67, "c": 5.361}, "minus_measured": {"volume": -0.15, "a": -0.009, "b": -0.036, "c": -0.037}, "volume_above_measured_percent": -1.3, "magnetic_order": "antiferromagnetic", "vCPU_hours": 12, "H100_GPU_hours": 0.0011, "longest_run": "Our DFT code, r²SCAN0 relaxation (20 atoms, 24 k-points, spin-polarised, 6 steps): 11 min on 16 vCPUs (AMD EPYC)"}, {"method": "r²SCANh", "program": "our DFT code", "values": {"volume": 11.56, "a": 5.61, "b": 7.681, "c": 5.367}, "minus_measured": {"volume": -0.07, "a": 0.018, "b": -0.025, "c": -0.031}, "volume_above_measured_percent": -0.6, "magnetic_order": "antiferromagnetic", "vCPU_hours": 8.8, "H100_GPU_hours": 0.0011, "longest_run": "Our DFT code, r²SCANh relaxation (20 atoms, 24 k-points, spin-polarised, 4 steps): 7.3 min on 16 vCPUs (Intel Xeon)"}]}, "without_a_value": [{"methods": ["r²SCAN in ABINIT"], "why": "Our set-up doesn't run it."}, {"methods": ["SCAN in VASP"], "why": "Our set-up doesn't run it."}, {"methods": ["r²SCAN-L in VASP"], "why": "Our set-up doesn't run it."}, {"methods": ["OFR2 in VASP"], "why": "Our set-up doesn't run it."}]}